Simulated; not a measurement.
{"formula": "AlN", "space_group": "P6_3mc", "property": "thermal expansion", "units": {"linear thermal expansion": "10⁻⁶/K", "linear thermal expansion along c": "10⁻⁶/K", "linear thermal expansion in the basal plane": "10⁻⁶/K"}, "notes": ["Where a quantity has two measured values, the differences are from the first that is of the same thing as the calculation.", "The starting structure is a measured one from the Crystallography Open Database, with 4 atoms in the primitive cell.", "A method without structure_from relaxed the crystal itself. Its time sums all of its runs on this crystal, with any search of magnetic orders. A method with structure_from starts from that ground state, whose runs its time leaves out, and so does one with relaxed_again_from, which then relaxes the crystal by its own method. Runs on elements and free atoms, which many crystals share, are mostly left out too. Machines differ, so like runs' times can differ severalfold. K-points are counted before symmetry."], "notes_on_several_methods": [{"methods": "all", "note": "This first-order formula was chosen here over the full quasi-harmonic one because it matched measured expansions better, and this crystal may have been among those compared."}], "measured": [{"quantity": "linear thermal expansion", "value": 2.56, "conditions": "at room temperature", "source": "quoted by Schick et al., arXiv:1701.03966, 2017"}, {"quantity": "linear thermal expansion along c", "value": 2.23, "conditions": "along c, at 300 K", "source": "quoted by Adachi, Properties of Semiconductor Alloys, 2009"}, {"quantity": "linear thermal expansion along c", "value": 4.2, "conditions": "along c, from 293 to 1,073 K", "source": "quoted by Råsander and Moram, arXiv:1710.07090, 2017", "remark": "Expansion usually quickens as a crystal warms, so a value that takes in higher temperatures tends to lie above the one at 300 K."}, {"quantity": "linear thermal expansion in the basal plane", "value": 3.04, "conditions": "in the basal plane, at 300 K", "source": "quoted by Adachi, Properties of Semiconductor Alloys, 2009"}, {"quantity": "linear thermal expansion in the basal plane", "value": 5.3, "conditions": "in the basal plane, from 293 to 1,073 K", "source": "quoted by Råsander and Moram, arXiv:1710.07090, 2017", "remark": "Expansion usually quickens as a crystal warms, so a value that takes in higher temperatures tends to lie above the one at 300 K."}], "calculated": {"learned potentials": [{"method": "PET-MAD, quasi-harmonic to first order, on a structure that the potential relaxed and DFT didn't, at 300 K", "program": "the learned potential PET-MAD", "relaxed_again_from": "r²SCAN", "calculation": "quasi-harmonic phonons in a learned potential", "qualified_as": {"linear thermal expansion": "a mean over directions"}, "values": {"linear thermal expansion": 3.91, "linear thermal expansion along c": 2.84, "linear thermal expansion in the basal plane": 4.44}, "minus_measured": {"linear thermal expansion": 1.35, "linear thermal expansion along c": 0.61, "linear thermal expansion in the basal plane": 1.4}, "vCPU_hours": 0.13, "longest_run": "The learned potential PET-MAD, relaxation, and quasi-harmonic phonons in supercells (4-atom unit cell): 1.7 min on 4 vCPUs (AMD EPYC)", "notes_on_the_results": {"notes": ["The axes are those of its cell in P6_3mc, with a = 3.11 and c = 4.98 Å. The values along them are very unsure: the length of our pulls alone can part two equivalent directions by 10 × 10⁻⁶/K, as it did when hcp Zr was treated as orthorhombic. It leaves out electrons, spins, defects, melting and other changes of phase, and any anharmonicity beyond the modes' shift with strain."]}}, {"method": "PET-OMAD, quasi-harmonic to first order, on a structure that the potential relaxed and DFT didn't, at 300 K", "program": "the learned potential PET-OMAD", "relaxed_again_from": "r²SCAN", "calculation": "quasi-harmonic phonons in a learned potential", "qualified_as": {"linear thermal expansion": "a mean over directions"}, "values": {"linear thermal expansion": 3.56, "linear thermal expansion along c": 2.3, "linear thermal expansion in the basal plane": 4.19}, "minus_measured": {"linear thermal expansion": 1.0, "linear thermal expansion along c": 0.07, "linear thermal expansion in the basal plane": 1.15}, "vCPU_hours": 0.073, "longest_run": "The learned potential PET-OMAD, relaxation, and quasi-harmonic phonons in supercells (4-atom unit cell): 52 s on 4 vCPUs (Intel Xeon)", "notes_on_the_results": {"notes": ["The axes are those of its cell in P6_3mc, with a = 3.11 and c = 4.99 Å. The values along them are very unsure: the length of our pulls alone can part two equivalent directions by 10 × 10⁻⁶/K, as it did when hcp Zr was treated as orthorhombic."]}}, {"method": "PET-OMat, quasi-harmonic to first order, on a structure that the potential relaxed and DFT didn't, at 300 K", "program": "the learned potential PET-OMat", "relaxed_again_from": "r²SCAN", "calculation": "quasi-harmonic phonons in a learned potential", "qualified_as": {"linear thermal expansion": "a mean over directions"}, "values": {"linear thermal expansion": 3.18, "linear thermal expansion along c": 1.57, "linear thermal expansion in the basal plane": 3.98}, "minus_measured": {"linear thermal expansion": 0.62, "linear thermal expansion along c": -0.66, "linear thermal expansion in the basal plane": 0.94}, "vCPU_hours": 0.082, "longest_run": "The learned potential PET-OMat, relaxation, and quasi-harmonic phonons in supercells (4-atom unit cell): 58 s on 4 vCPUs (Intel Xeon)", "notes_on_the_results": {"notes": ["The axes are those of its cell in P6_3mc, with a = 3.13 and c = 5.01 Å. The values along them are very unsure: the length of our pulls alone can part two equivalent directions by 10 × 10⁻⁶/K, as it did when hcp Zr was treated as orthorhombic. It leaves out electrons, spins, defects, melting and other changes of phase, and any anharmonicity beyond the modes' shift with strain."]}}], "GGAs": [{"method": "PBEsol, quasi-harmonic to first order, at 300 K, on the crystal relaxed again in that", "program": "The DFT code; the learned potential PET-OMAD; the learned potential PET-MAD; the learned potential PET-OMat", "relaxed_again_from": "r²SCAN", "calculation": "quasi-harmonic phonons", "qualified_as": {"linear thermal expansion": "a mean over directions"}, "notes": ["Learned potentials only chose its wavevectors and screened its stability."], "values": {"linear thermal expansion": 3.15, "linear thermal expansion along c": 2.78, "linear thermal expansion in the basal plane": 3.34}, "minus_measured": {"linear thermal expansion": 0.59, "linear thermal expansion along c": 0.55, "linear thermal expansion in the basal plane": 0.3}, "vCPU_hours": 1.4, "longest_run": "PBEsol single point (16 atoms, 60 k-points): 15 s on 4 vCPUs (Intel Xeon)"}], "meta-GGAs": [{"method": "r²SCAN, quasi-harmonic to first order, at 300 K", "program": "The DFT code; the learned potential PET-OMAD; the learned potential PET-MAD; the learned potential PET-OMat", "structure_from": "r²SCAN", "calculation": "quasi-harmonic phonons", "qualified_as": {"linear thermal expansion": "a mean over directions"}, "notes": ["Learned potentials only chose its wavevectors and screened its stability."], "values": {"linear thermal expansion": 3.0, "linear thermal expansion along c": 2.67, "linear thermal expansion in the basal plane": 3.17}, "minus_measured": {"linear thermal expansion": 0.44, "linear thermal expansion along c": 0.44, "linear thermal expansion in the basal plane": 0.13}, "vCPU_hours": 3.7, "longest_run": "r²SCAN single point (16 atoms, 64 k-points): 41 s on 4 vCPUs (Intel Xeon)"}]}}